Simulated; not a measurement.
{"formula": "ZrW2O8", "space_group": "P2_13", "property": "cell", "units": {"volume": "Å³ per atom", "a": "Å"}, "notes": ["The measured volume is a single paper's, mostly at room temperature, and other papers' can differ from it by 1 or 2%.", "A calculated cell leaves out zero-point and thermal expansion, unless its method names them.", "The starting structure is a measured one from the Crystallography Open Database, with 44 atoms in the primitive cell.", "The ground states with a U are in PBE+U (U = 6.2 eV on W).", "A method without structure_from relaxed the crystal itself. Its time sums all of its runs on this crystal, with any search of magnetic orders. A method with structure_from starts from that ground state, whose runs its time leaves out, and so does one with relaxed_again_from, which then relaxes the crystal by its own method. Runs on elements and free atoms, which many crystals share, are mostly left out too. Machines differ, so like runs' times can differ severalfold. K-points are counted before symmetry."], "caution": "Some of these results are doubtful; see the notes after them.", "measured": [{"quantity": "volume", "value": 17.44, "conditions": "at an unlisted temperature", "source": "Acta Crystallographica C 51, 2210, 1995; COD 1000396"}, {"quantity": "a", "value": 9.155, "conditions": "at an unlisted temperature", "source": "Acta Crystallographica C 51, 2210, 1995; COD 1000396"}], "calculated": {"the local density approximation": [{"method": "LDA", "program": "our DFT code", "values": {"volume": 17.25, "a": 9.122}, "minus_measured": {"volume": -0.19, "a": -0.033}, "volume_above_measured_percent": -1.1, "vCPU_hours": 0.49, "longest_run": "Our DFT code, LDA single point (44 atoms, 3×3×3 k-mesh, spin-polarised): 37 s on 4 vCPUs (AMD EPYC)"}], "GGAs": [{"method": "BLYP", "program": "our DFT code", "values": {"volume": 18.64, "a": 9.36}, "minus_measured": {"volume": 1.2, "a": 0.205}, "volume_above_measured_percent": 6.9, "vCPU_hours": 0.5, "longest_run": "Our DFT code, BLYP single point (44 atoms, 3×3×3 k-mesh, spin-polarised): 38 s on 4 vCPUs (AMD EPYC)"}, {"method": "PBE", "program": "VASP 6.6.1", "values": {"volume": 18.21, "a": 9.287}, "minus_measured": {"volume": 0.77, "a": 0.132}, "volume_above_measured_percent": 4.4}, {"method": "PBE", "program": "our DFT code", "values": {"volume": 18.19, "a": 9.285}, "minus_measured": {"volume": 0.75, "a": 0.13}, "volume_above_measured_percent": 4.3, "vCPU_hours": 0.55, "longest_run": "Our DFT code, PBE single point with band energies (44 atoms, 3×3×3 k-mesh, bands at 34 k-points): 41 s on 16 vCPUs (AMD EPYC)"}, {"method": "PBEsol", "program": "our DFT code", "values": {"volume": 17.7, "a": 9.2}, "minus_measured": {"volume": 0.26, "a": 0.045}, "volume_above_measured_percent": 1.5, "vCPU_hours": 0.55, "longest_run": "Our DFT code, PBEsol relaxation (44 atoms, 3×3×3 k-mesh, 6 steps): 37 s on 16 vCPUs (Intel Xeon)"}, {"method": "PBEsol", "program": "VASP 6.6.1", "values": {"volume": 17.72, "a": 9.204}, "minus_measured": {"volume": 0.28, "a": 0.049}, "volume_above_measured_percent": 1.6}, {"method": "revPBE", "program": "our DFT code", "values": {"volume": 18.54, "a": 9.344}, "minus_measured": {"volume": 1.1, "a": 0.189}, "volume_above_measured_percent": 6.3, "vCPU_hours": 0.62, "longest_run": "Our DFT code, revPBE single point with band energies (44 atoms, 3×3×3 k-mesh, bands at 34 k-points): 40 s on 16 vCPUs (AMD EPYC)"}, {"method": "RPBE", "program": "our DFT code", "values": {"volume": 18.66, "a": 9.363}, "minus_measured": {"volume": 1.22, "a": 0.208}, "volume_above_measured_percent": 7.0, "vCPU_hours": 0.69, "longest_run": "Our DFT code, RPBE single point with band energies (44 atoms, 3×3×3 k-mesh, bands at 32 k-points): 62 s on 16 vCPUs (AMD EPYC)"}], "GGAs with dispersion forces": [{"method": "BEEF-vdW", "program": "VASP 6.6.1", "values": {"volume": 18.33, "a": 9.308}, "minus_measured": {"volume": 0.89, "a": 0.153}, "volume_above_measured_percent": 5.1}, {"method": "optB86b-vdW", "program": "VASP 6.6.1", "values": {"volume": 17.9, "a": 9.236}, "minus_measured": {"volume": 0.46, "a": 0.081}, "volume_above_measured_percent": 2.7}, {"method": "optB88-vdW", "program": "VASP 6.6.1", "values": {"volume": 18.0, "a": 9.252}, "minus_measured": {"volume": 0.56, "a": 0.097}, "volume_above_measured_percent": 3.2}, {"method": "PBE+D3", "program": "our DFT code", "caution": "Some of these results are doubtful; see the notes after them.", "values": {"volume": 17.94, "a": 9.241}, "minus_measured": {"volume": 0.5, "a": 0.086}, "volume_above_measured_percent": 2.8, "vCPU_hours": 0.68, "longest_run": "Our DFT code, PBE+D3 single point with band energies (44 atoms, 3×3×3 k-mesh, bands at 23 k-points): 56 s on 16 vCPUs (Intel Xeon)"}, {"method": "rev-vdW-DF2", "program": "VASP 6.6.1", "values": {"volume": 17.95, "a": 9.244}, "minus_measured": {"volume": 0.51, "a": 0.089}, "volume_above_measured_percent": 3.0}, {"method": "revPBE+D3", "program": "our DFT code", "caution": "Some of these results are doubtful; see the notes after them.", "values": {"volume": 18.02, "a": 9.255}, "minus_measured": {"volume": 0.58, "a": 0.1}, "volume_above_measured_percent": 3.3, "vCPU_hours": 0.51, "longest_run": "Our DFT code, revPBE+D3 single point (44 atoms, 3×3×3 k-mesh, spin-polarised): 38 s on 4 vCPUs (AMD EPYC)"}, {"method": "rVV10", "program": "VASP 6.6.1", "values": {"volume": 18.26, "a": 9.297}, "minus_measured": {"volume": 0.82, "a": 0.142}, "volume_above_measured_percent": 4.7}, {"method": "vdW-DF-cx", "program": "VASP 6.6.1", "values": {"volume": 17.83, "a": 9.223}, "minus_measured": {"volume": 0.39, "a": 0.068}, "volume_above_measured_percent": 2.2}, {"method": "vdW-DF2", "program": "VASP 6.6.1", "values": {"volume": 18.79, "a": 9.386}, "minus_measured": {"volume": 1.35, "a": 0.231}, "volume_above_measured_percent": 7.8}, {"method": "vdW-DF3-opt2", "program": "VASP 6.6.1", "values": {"volume": 17.88, "a": 9.232}, "minus_measured": {"volume": 0.44, "a": 0.077}, "volume_above_measured_percent": 2.5}], "meta-GGAs": [{"method": "LAK", "program": "VASP 6.6.1", "values": {"volume": 17.93, "a": 9.24}, "minus_measured": {"volume": 0.49, "a": 0.085}, "volume_above_measured_percent": 2.8}, {"method": "MS2", "program": "VASP 6.6.1", "values": {"volume": 17.78, "a": 9.214}, "minus_measured": {"volume": 0.34, "a": 0.059}, "volume_above_measured_percent": 1.9}, {"method": "revTPSS", "program": "VASP 6.6.1", "values": {"volume": 18.06, "a": 9.262}, "minus_measured": {"volume": 0.62, "a": 0.107}, "volume_above_measured_percent": 3.5}, {"method": "r²SCAN", "program": "our DFT code", "values": {"volume": 17.75, "a": 9.21}, "minus_measured": {"volume": 0.31, "a": 0.055}, "volume_above_measured_percent": 1.8, "vCPU_hours": 0.68, "longest_run": "Our DFT code, r²SCAN single point with band energies (44 atoms, 3×3×3 k-mesh, bands at 23 k-points): 2.4 min on 4 vCPUs (Intel Xeon 6975P-C)"}, {"method": "r²SCAN", "program": "VASP 6.6.1", "values": {"volume": 17.77, "a": 9.212}, "minus_measured": {"volume": 0.33, "a": 0.057}, "volume_above_measured_percent": 1.9}, {"method": "r²SCAN", "program": "ABINIT 10.8.3", "values": {"volume": 17.77, "a": 9.212}, "minus_measured": {"volume": 0.33, "a": 0.057}, "volume_above_measured_percent": 1.9}, {"method": "r²SCAN+D3", "program": "our DFT code", "caution": "Some of these results are doubtful; see the notes after them.", "values": {"volume": 17.64, "a": 9.19}, "minus_measured": {"volume": 0.2, "a": 0.035}, "volume_above_measured_percent": 1.2, "vCPU_hours": 0.71, "longest_run": "Our DFT code, r²SCAN+D3 single point with band energies (44 atoms, 3×3×3 k-mesh, bands at 34 k-points): 45 s on 16 vCPUs (Intel Xeon)"}, {"method": "r²SCAN+D4", "program": "our DFT code", "values": {"volume": 17.65, "a": 9.193}, "minus_measured": {"volume": 0.21, "a": 0.038}, "volume_above_measured_percent": 1.2, "vCPU_hours": 0.67, "longest_run": "Our DFT code, r²SCAN+D4 single point (44 atoms, 3×3×3 k-mesh, spin-polarised): 41 s on 16 vCPUs (AMD EPYC)"}, {"method": "r²SCAN+rVV10", "program": "our DFT code", "values": {"volume": 17.61, "a": 9.185}, "minus_measured": {"volume": 0.17, "a": 0.03}, "volume_above_measured_percent": 1.0, "vCPU_hours": 0.86, "longest_run": "Our DFT code, r²SCAN+rVV10 single point with band energies (44 atoms, 3×3×3 k-mesh, bands at 23 k-points): 57 s on 16 vCPUs (Intel Xeon)"}, {"method": "SCAN", "program": "VASP 6.6.1", "values": {"volume": 17.62, "a": 9.187}, "minus_measured": {"volume": 0.18, "a": 0.032}, "volume_above_measured_percent": 1.0}], "functionals with a Hubbard U": [{"method": "PBE+U", "program": "our DFT code", "values": {"volume": 18.22, "a": 9.29}, "minus_measured": {"volume": 0.78, "a": 0.135}, "volume_above_measured_percent": 4.5, "vCPU_hours": 0.81, "longest_run": "Our DFT code, PBE+U single point with band energies (44 atoms, 54 k-points, bands at 32 k-points): 68 s on 16 vCPUs (Intel Xeon)"}], "hybrid functionals": [{"method": "B3LYP", "program": "our DFT code", "values": {"volume": 18.09, "a": 9.267}, "minus_measured": {"volume": 0.65, "a": 0.112}, "volume_above_measured_percent": 3.7, "vCPU_hours": 1.3, "longest_run": "Our DFT code, r²SCAN single point (44 atoms, 3×3×3 k-mesh, spin-polarised): 2.1 min on 4 vCPUs (Intel Xeon Platinum 8259CL)"}, {"method": "HSE06", "program": "our DFT code", "values": {"volume": 17.69, "a": 9.199}, "minus_measured": {"volume": 0.25, "a": 0.044}, "volume_above_measured_percent": 1.4, "vCPU_hours": 1.1, "longest_run": "Our DFT code, r²SCAN single point (44 atoms, 3×3×3 k-mesh, spin-polarised): 2.1 min on 4 vCPUs (Intel Xeon Platinum 8259CL)"}, {"method": "HSE06", "program": "VASP 6.6.1", "values": {"volume": 17.63, "a": 9.188}, "minus_measured": {"volume": 0.19, "a": 0.033}, "volume_above_measured_percent": 1.1}, {"method": "HSE06+D3", "program": "our DFT code", "caution": "Some of these results are doubtful; see the notes after them.", "values": {"volume": 17.39, "a": 9.147}, "minus_measured": {"volume": -0.05, "a": -0.008}, "volume_above_measured_percent": -0.3, "vCPU_hours": 1.3, "longest_run": "Our DFT code, r²SCAN+rVV10 single point with band energies (44 atoms, 3×3×3 k-mesh, bands at 32 k-points): 77 s on 16 vCPUs (Intel Xeon)"}, {"method": "HSEsol", "program": "our DFT code", "values": {"volume": 17.37, "a": 9.143}, "minus_measured": {"volume": -0.07, "a": -0.012}, "volume_above_measured_percent": -0.4, "vCPU_hours": 2.9, "longest_run": "Our DFT code, HSEsol relaxation (44 atoms, 4 k-points, 6 steps): 4.0 min on 16 vCPUs (AMD EPYC)"}, {"method": "PBE0", "program": "our DFT code", "values": {"volume": 17.69, "a": 9.199}, "minus_measured": {"volume": 0.25, "a": 0.044}, "volume_above_measured_percent": 1.4, "vCPU_hours": 1.1, "longest_run": "Our DFT code, r²SCAN single point (44 atoms, 3×3×3 k-mesh, spin-polarised): 2.1 min on 4 vCPUs (Intel Xeon Platinum 8259CL)"}, {"method": "r²SCAN0", "program": "our DFT code", "values": {"volume": 17.46, "a": 9.158}, "minus_measured": {"volume": 0.02, "a": 0.003}, "volume_above_measured_percent": 0.1, "vCPU_hours": 1.2, "longest_run": "Our DFT code, r²SCAN single point (44 atoms, 3×3×3 k-mesh, spin-polarised): 2.1 min on 4 vCPUs (Intel Xeon Platinum 8259CL)"}, {"method": "r²SCANh", "program": "our DFT code", "values": {"volume": 17.64, "a": 9.19}, "minus_measured": {"volume": 0.2, "a": 0.035}, "volume_above_measured_percent": 1.1, "vCPU_hours": 1.3, "longest_run": "Our DFT code, r²SCAN single point with band energies (44 atoms, 3×3×3 k-mesh, bands at 32 k-points): 3.0 min on 4 vCPUs (Intel Xeon Platinum 8488C)"}]}, "without_a_value": [{"methods": ["AM05 in VASP"], "why": "It gave no result. The electrons did not reach self-consistency."}, {"methods": ["r²SCAN-L in VASP"], "why": "Our set-up doesn't run it."}, {"methods": ["OFR2 in VASP"], "why": "Our set-up doesn't run it."}], "notes_on_the_results": {"notes_on_several_methods": [{"methods": ["PBE+D3", "revPBE+D3", "r²SCAN+D3", "HSE06+D3"], "note": "D3's coefficients change steeply with this crystal's size, which may have given it a false cell, energy, modulus or magnetic order."}]}}